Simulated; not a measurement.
{"formula": "LuFe2", "space_group": "Fd-3m", "property": "magnetic order and moments", "units": {"net spin moment": "μB per formula unit", "spin moment of Fe": "μB"}, "notes": ["A measured moment includes the orbital part, which a calculation without spin–orbit coupling leaves out.", "An ordered moment that is measured by neutrons includes the orbital part, and in an antiferromagnet is lowered by zero-point fluctuations of the spins, while a calculated one is the spin within a sphere.", "An atom's calculated moment is the spin within a sphere whose radius is about 0.4 of its shortest bond. That isn't what is measured: in an ionic crystal it leaves out part of the ion's spin, a tenth in one test. So no difference from a measured moment is worked out.", "A ground state's net spin moment is of the spins alone.", "A ground state's spin moment of Fe is of the spin within an atomic sphere.", "The starting structure is a calculated one from the Materials Project, with 6 atoms in the primitive cell.", "Each ground state has the lowest of a few collinear magnetic orders, which needn't be the real crystal's.", "A method without structure_from relaxed the crystal itself. Its time sums all of its runs on this crystal, with any search of magnetic orders. A method with structure_from starts from that ground state, whose runs its time leaves out, and so does one with relaxed_again_from, which then relaxes the crystal by its own method. Runs on elements and free atoms, which many crystals share, are mostly left out too. Machines differ, so like runs' times can differ severalfold. K-points are counted before symmetry."], "measured": [{"quantity": "net moment", "value": 2.9, "source": "quoted by Haldar et al., arXiv:0810.5017, 2008"}, {"quantity": "ordered moment of Fe", "value": 1.7, "conditions": "by neutron diffraction", "source": "quoted by Shiotani et al., arXiv:2408.12166, 2024"}], "calculated": {"the local density approximation": [{"method": "LDA", "program": "our DFT code", "values": {"net spin moment": 2.46, "spin moment of Fe": 1.39}, "minus_measured": {"net spin moment": -0.44}, "magnetic_order": "ferromagnetic", "vCPU_hours": 0.45, "longest_run": "Our DFT code, LDA single point (12 atoms, 256 k-points, spin-polarised, light settings): 72 s on 4 vCPUs (Intel Xeon)"}], "GGAs": [{"method": "AM05", "program": "VASP 6.6.1", "values": {"net spin moment": 2.79, "spin moment of Fe": 1.62}, "minus_measured": {"net spin moment": -0.11}, "magnetic_order": "ferromagnetic"}, {"method": "BLYP", "program": "our DFT code", "values": {"net spin moment": 3.15, "spin moment of Fe": 1.85}, "minus_measured": {"net spin moment": 0.25}, "magnetic_order": "ferromagnetic", "vCPU_hours": 0.53, "longest_run": "Our DFT code, BLYP single point (12 atoms, 256 k-points, spin-polarised, light settings): 57 s on 4 vCPUs (Intel Xeon)"}, {"method": "PBE", "program": "VASP 6.6.1", "values": {"net spin moment": 3.02, "spin moment of Fe": 1.82}, "minus_measured": {"net spin moment": 0.12}, "magnetic_order": "ferromagnetic"}, {"method": "PBE", "program": "our DFT code", "values": {"net spin moment": 3.04, "spin moment of Fe": 1.83}, "minus_measured": {"net spin moment": 0.14}, "magnetic_order": "ferromagnetic", "vCPU_hours": 0.43, "longest_run": "Our DFT code, PBE single point (12 atoms, 500 k-points, spin-polarised): 47 s on 4 vCPUs (AMD EPYC)"}, {"method": "PBEsol", "program": "our DFT code", "values": {"net spin moment": 2.78, "spin moment of Fe": 1.63}, "minus_measured": {"net spin moment": -0.12}, "magnetic_order": "ferromagnetic", "vCPU_hours": 0.34, "longest_run": "Our DFT code, PBEsol single point (12 atoms, 500 k-points, spin-polarised): 26 s on 4 vCPUs (AMD EPYC)"}, {"method": "PBEsol", "program": "VASP 6.6.1", "values": {"net spin moment": 2.77, "spin moment of Fe": 1.63}, "minus_measured": {"net spin moment": -0.13}, "magnetic_order": "ferromagnetic"}, {"method": "revPBE", "program": "our DFT code", "values": {"net spin moment": 3.21, "spin moment of Fe": 1.97}, "minus_measured": {"net spin moment": 0.31}, "magnetic_order": "ferromagnetic", "vCPU_hours": 0.43, "longest_run": "Our DFT code, revPBE single point (12 atoms, 500 k-points, spin-polarised): 54 s on 4 vCPUs (Intel Xeon)"}, {"method": "RPBE", "program": "our DFT code", "values": {"net spin moment": 3.27, "spin moment of Fe": 2.02}, "minus_measured": {"net spin moment": 0.37}, "magnetic_order": "ferromagnetic", "vCPU_hours": 0.42, "longest_run": "Our DFT code, RPBE single point (12 atoms, 216 k-points, spin-polarised, light settings): 35 s on 4 vCPUs (Intel Xeon)"}], "GGAs with dispersion forces": [{"method": "BEEF-vdW", "program": "VASP 6.6.1", "values": {"net spin moment": 3.39, "spin moment of Fe": 2.12}, "minus_measured": {"net spin moment": 0.49}, "magnetic_order": "ferromagnetic"}, {"method": "optB86b-vdW", "program": "VASP 6.6.1", "values": {"net spin moment": 2.89, "spin moment of Fe": 1.71}, "minus_measured": {"net spin moment": -0.01}, "magnetic_order": "ferromagnetic"}, {"method": "optB88-vdW", "program": "VASP 6.6.1", "values": {"net spin moment": 2.9, "spin moment of Fe": 1.72}, "minus_measured": {"net spin moment": 0.0}, "magnetic_order": "ferromagnetic"}, {"method": "PBE+D3", "program": "our DFT code", "values": {"net spin moment": 2.89, "spin moment of Fe": 1.72}, "minus_measured": {"net spin moment": -0.01}, "magnetic_order": "ferromagnetic", "vCPU_hours": 0.36, "longest_run": "Our DFT code, PBE+D3 single point (12 atoms, 256 k-points, spin-polarised, light settings): 32 s on 4 vCPUs (Intel Xeon)"}, {"method": "rev-vdW-DF2", "program": "VASP 6.6.1", "values": {"net spin moment": 2.88, "spin moment of Fe": 1.7}, "minus_measured": {"net spin moment": -0.02}, "magnetic_order": "ferromagnetic"}, {"method": "revPBE+D3", "program": "our DFT code", "values": {"net spin moment": 2.91, "spin moment of Fe": 1.76}, "minus_measured": {"net spin moment": 0.01}, "magnetic_order": "ferromagnetic", "vCPU_hours": 0.35, "longest_run": "Our DFT code, revPBE+D3 single point (12 atoms, 216 k-points, spin-polarised, light settings): 29 s on 4 vCPUs (Intel Xeon)"}, {"method": "rVV10", "program": "VASP 6.6.1", "values": {"net spin moment": 2.87, "spin moment of Fe": 1.74}, "minus_measured": {"net spin moment": -0.03}, "magnetic_order": "ferromagnetic"}, {"method": "vdW-DF-cx", "program": "VASP 6.6.1", "values": {"net spin moment": 2.84, "spin moment of Fe": 1.67}, "minus_measured": {"net spin moment": -0.06}, "magnetic_order": "ferromagnetic"}, {"method": "vdW-DF2", "program": "VASP 6.6.1", "values": {"net spin moment": 3.1, "spin moment of Fe": 1.87}, "minus_measured": {"net spin moment": 0.2}, "magnetic_order": "ferromagnetic"}, {"method": "vdW-DF3-opt2", "program": "VASP 6.6.1", "values": {"net spin moment": 2.85, "spin moment of Fe": 1.68}, "minus_measured": {"net spin moment": -0.05}, "magnetic_order": "ferromagnetic"}], "meta-GGAs": [{"method": "LAK", "program": "VASP 6.6.1", "values": {"net spin moment": 3.9, "spin moment of Fe": 2.87}, "minus_measured": {"net spin moment": 1.0}, "magnetic_order": "ferrimagnetic"}, {"method": "MS2", "program": "VASP 6.6.1", "notes": ["In our tests on magnetic metals, MS2's runs in VASP on one structure settled in states up to 0.17 eV per atom apart."], "values": {"net spin moment": 3.12, "spin moment of Fe": 1.86}, "minus_measured": {"net spin moment": 0.22}, "magnetic_order": "ferromagnetic"}, {"method": "OFR2", "program": "VASP 6.6.1", "values": {"net spin moment": 3.02, "spin moment of Fe": 1.88}, "minus_measured": {"net spin moment": 0.12}, "magnetic_order": "ferromagnetic"}, {"method": "r²SCAN", "program": "our DFT code", "notes": ["In our tests r²SCAN made most magnetic metals' net moments too large, a few by over half. A weak moment can be several times too large, and even a large one may not be real."], "values": {"net spin moment": 3.72, "spin moment of Fe": 2.51}, "minus_measured": {"net spin moment": 0.82}, "magnetic_order": "ferromagnetic", "vCPU_hours": 0.54, "longest_run": "Our DFT code, r²SCAN relaxation (12 atoms, 192 k-points, spin-polarised, 6 steps): 36 s on 16 vCPUs (AMD EPYC)"}, {"method": "r²SCAN", "program": "VASP 6.6.1", "notes": ["In our tests r²SCAN made most magnetic metals' net moments too large, a few by over half. A weak moment can be several times too large, and even a large one may not be real."], "values": {"net spin moment": 3.68, "spin moment of Fe": 2.51}, "minus_measured": {"net spin moment": 0.78}, "magnetic_order": "ferromagnetic"}, {"method": "r²SCAN", "program": "ABINIT 10.8.3", "notes": ["In our tests r²SCAN made most magnetic metals' net moments too large, a few by over half. A weak moment can be several times too large, and even a large one may not be real."], "values": {"net spin moment": 3.68, "spin moment of Fe": 2.51}, "minus_measured": {"net spin moment": 0.78}, "magnetic_order": "ferromagnetic"}, {"method": "r²SCAN+D3", "program": "our DFT code", "notes": ["In our tests, without D3, r²SCAN made most magnetic metals' net moments too large, a few by over half. A weak moment can be several times too large, and even a large one may not be real."], "values": {"net spin moment": 3.69, "spin moment of Fe": 2.47}, "minus_measured": {"net spin moment": 0.79}, "magnetic_order": "ferromagnetic", "vCPU_hours": 0.5, "longest_run": "Our DFT code, r²SCAN+D3 single point (12 atoms, 216 k-points, spin-polarised, light settings): 37 s on 4 vCPUs (Intel Xeon)"}, {"method": "r²SCAN+D4", "program": "our DFT code", "notes": ["In our tests, without D4, r²SCAN made most magnetic metals' net moments too large, a few by over half. A weak moment can be several times too large, and even a large one may not be real."], "values": {"net spin moment": 3.71, "spin moment of Fe": 2.49}, "minus_measured": {"net spin moment": 0.81}, "magnetic_order": "ferromagnetic", "vCPU_hours": 0.43, "longest_run": "Our DFT code, r²SCAN+D4 single point (12 atoms, 256 k-points, spin-polarised, light settings): 33 s on 4 vCPUs (Intel Xeon)"}, {"method": "r²SCAN+rVV10", "program": "our DFT code", "notes": ["In our tests, without rVV10, r²SCAN made most magnetic metals' net moments too large, a few by over half. A weak moment can be several times too large, and even a large one may not be real."], "values": {"net spin moment": 3.69, "spin moment of Fe": 2.48}, "minus_measured": {"net spin moment": 0.79}, "magnetic_order": "ferromagnetic", "vCPU_hours": 0.63, "longest_run": "Our DFT code, r²SCAN+rVV10 single point (12 atoms, 216 k-points, spin-polarised, light settings): 42 s on 4 vCPUs (Intel Xeon)"}], "hybrid functionals": [{"method": "B3LYP", "program": "our DFT code", "values": {"net spin moment": 3.76, "spin moment of Fe": 2.7}, "minus_measured": {"net spin moment": 0.86}, "magnetic_order": "ferrimagnetic", "vCPU_hours": 14, "longest_run": "Our DFT code, B3LYP relaxation (12 atoms, 64 k-points, spin-polarised, 7 steps): 28 min on 16 vCPUs (AMD EPYC)"}, {"method": "HSE06", "program": "our DFT code", "values": {"net spin moment": 4.41, "spin moment of Fe": 3.02}, "minus_measured": {"net spin moment": 1.51}, "magnetic_order": "ferrimagnetic", "vCPU_hours": 7.8, "longest_run": "Our DFT code, HSE06 relaxation (12 atoms, 64 k-points, spin-polarised, 6 steps): 14 min on 16 vCPUs (AMD EPYC)"}, {"method": "HSE06+D3", "program": "our DFT code", "values": {"net spin moment": 4.22, "spin moment of Fe": 2.93}, "minus_measured": {"net spin moment": 1.32}, "magnetic_order": "ferrimagnetic", "vCPU_hours": 8.6, "longest_run": "Our DFT code, HSE06+D3 relaxation (12 atoms, 64 k-points, spin-polarised, 6 steps): 19 min on 16 vCPUs (AMD EPYC)"}, {"method": "HSEsol", "program": "our DFT code", "notes": ["In a magnetic alloy or element, HSEsol has several states of the d orbitals, and one of lower symmetry may lie below this one. In our tests in HSE06 one did in four of eight such metals, by 0.04 to 0.21 eV per atom. Opposed spins can themselves lower the symmetry and reach such a state, so the difference between the two orders may be off by as much."], "values": {"net spin moment": 4.23, "spin moment of Fe": 2.92}, "minus_measured": {"net spin moment": 1.33}, "magnetic_order": "ferrimagnetic", "vCPU_hours": 8.2, "longest_run": "Our DFT code, HSEsol relaxation (12 atoms, 64 k-points, spin-polarised, 6 steps): 12 min on 16 vCPUs (AMD EPYC)"}, {"method": "PBE0", "program": "our DFT code", "values": {"net spin moment": 4.33, "spin moment of Fe": 3.0}, "minus_measured": {"net spin moment": 1.43}, "magnetic_order": "ferrimagnetic", "vCPU_hours": 13, "longest_run": "Our DFT code, PBE0 relaxation (12 atoms, 64 k-points, spin-polarised, 6 steps): 25 min on 16 vCPUs (AMD EPYC)"}, {"method": "r²SCAN0", "program": "our DFT code", "values": {"net spin moment": 4.49, "spin moment of Fe": 3.16}, "minus_measured": {"net spin moment": 1.59}, "magnetic_order": "ferrimagnetic", "vCPU_hours": 14, "longest_run": "Our DFT code, r²SCAN0 relaxation (12 atoms, 64 k-points, spin-polarised, 8 steps): 30 min on 16 vCPUs (AMD EPYC)"}, {"method": "r²SCANh", "program": "our DFT code", "notes": ["In a magnetic alloy or element, r²SCANh has several states of the d orbitals, and one of lower symmetry may lie below this one. In our tests in HSE06 one did in four of eight such metals, by 0.04 to 0.21 eV per atom. Opposed spins can themselves lower the symmetry and reach such a state, so the difference between the two orders may be off by as much."], "values": {"net spin moment": 4.02, "spin moment of Fe": 2.83}, "minus_measured": {"net spin moment": 1.12}, "magnetic_order": "ferrimagnetic", "vCPU_hours": 9.3, "longest_run": "Our DFT code, r²SCANh relaxation (12 atoms, 64 k-points, spin-polarised, 5 steps): 13 min on 16 vCPUs (AMD EPYC)"}]}, "without_a_value": [{"methods": ["SCAN in VASP"], "why": "Our set-up doesn't run it."}, {"methods": ["PBE+U in our DFT code"], "why": "Our set-up doesn't run it: PBE+U's Hubbard U and elements' energies were fitted to oxides, and don't hold in an alloy."}, {"methods": ["revTPSS in VASP"], "why": "Our set-up doesn't run it."}, {"methods": ["r²SCAN-L in VASP"], "why": "Our set-up doesn't run it."}]}